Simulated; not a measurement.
{"formula": "AgBr", "space_group": "Fm-3m", "property": "thermal conductivity of the lattice", "units": {"thermal conductivity of the lattice": "W/(m K)"}, "notes": ["Defects scatter too, so a real sample's value tends to lie below a perfect crystal's.", "The starting structure is a measured one from the Crystallography Open Database, with 2 atoms in the primitive cell.", "A method without structure_from relaxed the crystal itself. Its time sums all of its runs on this crystal, with any search of magnetic orders. A method with structure_from starts from that ground state, whose runs its time leaves out, and so does one with relaxed_again_from, which then relaxes the crystal by its own method. Runs on elements and free atoms, which many crystals share, are mostly left out too. Machines differ, so like runs' times can differ severalfold. K-points are counted before symmetry."], "measured": [{"quantity": "thermal conductivity of the lattice", "value": 1.1, "conditions": "at room temperature", "source": "quoted by Knoop, thesis, 2022"}], "calculated": {"other methods": [{"method": "Slack's formula on r²SCAN's elastic constants, at 300 K", "program": "dft", "structure_from": "r²SCAN", "calculation": "Christoffel's equation for sound", "notes": ["This is Slack's formula, with a Grüneisen parameter that is only guessed from Poisson's ratio. No scattering of phonons was calculated, and it is often over twofold off."], "values": {"thermal conductivity of the lattice": 0.75}, "minus_measured": {"thermal conductivity of the lattice": -0.35}, "vCPU_hours": 0.0078, "longest_run": "r²SCAN relaxation in a fixed cell for the elastic constants (2 atoms, 7×7×7 k-mesh, 1 step): 4 s on 4 vCPUs (Intel Xeon)"}]}}